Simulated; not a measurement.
{"formula": "Li2Pd3B", "space_group": "P4_332", "property": "Sommerfeld coefficient", "units": {"Sommerfeld coefficient": "mJ/(mol K²)"}, "notes": ["A measured coefficient includes the enhancement of the electrons' mass by phonons and by spin fluctuations.", "The measured volume is a single paper's, mostly at room temperature, and other papers' can differ from it by 1 or 2%.", "A value from a ground state's bands leaves out spin–orbit coupling.", "The starting structure is a measured one from the Crystallography Open Database, with 24 atoms in the primitive cell.", "A method without structure_from relaxed the crystal itself. Its time sums all of its runs on this crystal, with any search of magnetic orders. A method with structure_from starts from that ground state, whose runs its time leaves out, and so does one with relaxed_again_from, which then relaxes the crystal by its own method. Runs on elements and free atoms, which many crystals share, are mostly left out too. Machines differ, so like runs' times can differ severalfold. K-points are counted before symmetry."], "measured": [{"quantity": "Sommerfeld coefficient", "value": 9.5, "conditions": "from the heat capacity", "source": "Takeya et al., Materials Science Forum, 2007"}], "calculated": {"the local density approximation": [{"method": "LDA's bands alone, averaged over about 0.1 eV", "program": "our DFT code", "values": {"Sommerfeld coefficient": 5.48}, "minus_measured": {"Sommerfeld coefficient": -4.02}, "volume_above_measured_percent": -4.0, "vCPU_hours": 0.16, "longest_run": "Our DFT code, LDA single point (24 atoms, 500 k-points): 31 s on 4 vCPUs (AMD EPYC)"}], "GGAs": [{"method": "AM05's bands alone, averaged over about 0.1 eV", "program": "VASP 6.6.1", "values": {"Sommerfeld coefficient": 5.65}, "minus_measured": {"Sommerfeld coefficient": -3.85}, "volume_above_measured_percent": -1.1}, {"method": "BLYP's bands alone, averaged over about 0.1 eV", "program": "our DFT code", "values": {"Sommerfeld coefficient": 5.22}, "minus_measured": {"Sommerfeld coefficient": -4.28}, "volume_above_measured_percent": 7.7, "vCPU_hours": 0.69, "longest_run": "Our DFT code, BLYP single point (48 atoms, 54 k-points, spin-polarised, light settings): 40 s on 16 vCPUs (AMD EPYC)"}, {"method": "PBE's bands alone, averaged over about 0.1 eV", "program": "our DFT code", "values": {"Sommerfeld coefficient": 5.36}, "minus_measured": {"Sommerfeld coefficient": -4.14}, "volume_above_measured_percent": 2.9, "vCPU_hours": 0.19, "longest_run": "Our DFT code, PBE single point (24 atoms, 250 k-points): 32 s on 4 vCPUs (Intel Xeon)"}, {"method": "PBEsol's bands alone, averaged over about 0.1 eV", "program": "our DFT code", "values": {"Sommerfeld coefficient": 5.4}, "minus_measured": {"Sommerfeld coefficient": -4.1}, "volume_above_measured_percent": -1.0, "vCPU_hours": 0.19, "longest_run": "Our DFT code, PBEsol single point (24 atoms, 500 k-points): 40 s on 4 vCPUs (Intel Xeon)"}, {"method": "revPBE's bands alone, averaged over about 0.1 eV", "program": "our DFT code", "values": {"Sommerfeld coefficient": 5.29}, "minus_measured": {"Sommerfeld coefficient": -4.21}, "volume_above_measured_percent": 5.1, "vCPU_hours": 0.19, "longest_run": "Our DFT code, revPBE single point (24 atoms, 7×7×7 k-mesh): 24 s on 4 vCPUs (AMD EPYC)"}, {"method": "RPBE's bands alone, averaged over about 0.1 eV", "program": "our DFT code", "values": {"Sommerfeld coefficient": 5.28}, "minus_measured": {"Sommerfeld coefficient": -4.22}, "volume_above_measured_percent": 5.7, "vCPU_hours": 0.21, "longest_run": "Our DFT code, RPBE single point (24 atoms, 7×7×7 k-mesh): 23 s on 4 vCPUs (AMD EPYC)"}], "GGAs with dispersion forces": [{"method": "BEEF-vdW's bands alone, averaged over about 0.1 eV", "program": "VASP 6.6.1", "values": {"Sommerfeld coefficient": 5.38}, "minus_measured": {"Sommerfeld coefficient": -4.12}, "volume_above_measured_percent": 5.1}, {"method": "optB86b-vdW's bands alone, averaged over about 0.1 eV", "program": "VASP 6.6.1", "values": {"Sommerfeld coefficient": 5.72}, "minus_measured": {"Sommerfeld coefficient": -3.78}, "volume_above_measured_percent": 1.1}, {"method": "optB88-vdW's bands alone, averaged over about 0.1 eV", "program": "VASP 6.6.1", "values": {"Sommerfeld coefficient": 5.63}, "minus_measured": {"Sommerfeld coefficient": -3.87}, "volume_above_measured_percent": 2.7}, {"method": "PBE+D3's bands alone, averaged over about 0.1 eV", "program": "our DFT code", "values": {"Sommerfeld coefficient": 5.44}, "minus_measured": {"Sommerfeld coefficient": -4.06}, "volume_above_measured_percent": -1.6, "vCPU_hours": 0.23, "longest_run": "Our DFT code, PBE+D3 single point (24 atoms, 500 k-points): 22 s on 4 vCPUs (AMD EPYC)"}, {"method": "rev-vdW-DF2's bands alone, averaged over about 0.1 eV", "program": "VASP 6.6.1", "values": {"Sommerfeld coefficient": 5.72}, "minus_measured": {"Sommerfeld coefficient": -3.78}, "volume_above_measured_percent": 1.3}, {"method": "revPBE+D3's bands alone, averaged over about 0.1 eV", "program": "our DFT code", "values": {"Sommerfeld coefficient": 5.44}, "minus_measured": {"Sommerfeld coefficient": -4.06}, "volume_above_measured_percent": -3.7, "vCPU_hours": 0.28, "longest_run": "Our DFT code, revPBE+D3 relaxation (24 atoms, 128 k-points, 5 steps): 29 s on 16 vCPUs (Intel Xeon)"}, {"method": "rVV10's bands alone, averaged over about 0.1 eV", "program": "VASP 6.6.1", "values": {"Sommerfeld coefficient": 5.73}, "minus_measured": {"Sommerfeld coefficient": -3.77}, "volume_above_measured_percent": 4.8}, {"method": "vdW-DF-cx's bands alone, averaged over about 0.1 eV", "program": "VASP 6.6.1", "values": {"Sommerfeld coefficient": 5.71}, "minus_measured": {"Sommerfeld coefficient": -3.79}, "volume_above_measured_percent": 0.3}, {"method": "vdW-DF2's bands alone, averaged over about 0.1 eV", "program": "VASP 6.6.1", "values": {"Sommerfeld coefficient": 5.11}, "minus_measured": {"Sommerfeld coefficient": -4.39}, "volume_above_measured_percent": 10.9}, {"method": "vdW-DF3-opt2's bands alone, averaged over about 0.1 eV", "program": "VASP 6.6.1", "values": {"Sommerfeld coefficient": 5.74}, "minus_measured": {"Sommerfeld coefficient": -3.76}, "volume_above_measured_percent": 0.9}], "meta-GGAs": [{"method": "LAK's bands alone, averaged over about 0.1 eV", "program": "VASP 6.6.1", "values": {"Sommerfeld coefficient": 4.92}, "minus_measured": {"Sommerfeld coefficient": -4.58}, "volume_above_measured_percent": 6.6}, {"method": "MS2's bands alone, averaged over about 0.1 eV", "program": "VASP 6.6.1", "values": {"Sommerfeld coefficient": 5.61}, "minus_measured": {"Sommerfeld coefficient": -3.89}, "volume_above_measured_percent": -0.5}, {"method": "r²SCAN's bands alone, averaged over about 0.1 eV", "program": "our DFT code", "values": {"Sommerfeld coefficient": 5.04}, "minus_measured": {"Sommerfeld coefficient": -4.46}, "volume_above_measured_percent": 0.8, "vCPU_hours": 0.74, "longest_run": "Our DFT code, r²SCAN single point (48 atoms, 54 k-points, spin-polarised, light settings): 45 s on 16 vCPUs (AMD EPYC)"}, {"method": "r²SCAN's bands alone, averaged over about 0.1 eV", "program": "VASP 6.6.1", "values": {"Sommerfeld coefficient": 5.32}, "minus_measured": {"Sommerfeld coefficient": -4.18}, "volume_above_measured_percent": 0.9}, {"method": "r²SCAN+D3's bands alone, averaged over about 0.1 eV", "program": "our DFT code", "values": {"Sommerfeld coefficient": 5.06}, "minus_measured": {"Sommerfeld coefficient": -4.44}, "volume_above_measured_percent": -1.2, "vCPU_hours": 0.78, "longest_run": "Our DFT code, r²SCAN+D3 single point (48 atoms, 54 k-points, spin-polarised, light settings): 38 s on 16 vCPUs (AMD EPYC)"}, {"method": "r²SCAN+D4's bands alone, averaged over about 0.1 eV", "program": "our DFT code", "values": {"Sommerfeld coefficient": 5.04}, "minus_measured": {"Sommerfeld coefficient": -4.46}, "volume_above_measured_percent": -0.2, "vCPU_hours": 1.2, "longest_run": "Our DFT code, r²SCAN+D4 single point (48 atoms, 54 k-points, spin-polarised, light settings): 2.2 min on 16 vCPUs (Intel Xeon)"}, {"method": "r²SCAN+rVV10's bands alone, averaged over about 0.1 eV", "program": "our DFT code", "values": {"Sommerfeld coefficient": 5.07}, "minus_measured": {"Sommerfeld coefficient": -4.43}, "volume_above_measured_percent": -0.2, "vCPU_hours": 0.91, "longest_run": "Our DFT code, r²SCAN+rVV10 single point (48 atoms, 54 k-points, spin-polarised, light settings): 47 s on 16 vCPUs (AMD EPYC)"}, {"method": "SCAN's bands alone, averaged over about 0.1 eV", "program": "VASP 6.6.1", "values": {"Sommerfeld coefficient": 5.5}, "minus_measured": {"Sommerfeld coefficient": -4.0}, "volume_above_measured_percent": -0.6}]}, "without_a_value": [{"methods": ["revTPSS in VASP"], "why": "Our set-up doesn't run it."}, {"methods": ["OFR2 in VASP"], "why": "Our set-up doesn't run it."}]}